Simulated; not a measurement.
{"formula": "ZnF2", "space_group": "P4_2/mnm", "property": "formation and cohesive energy", "units": {"formation energy": "eV per atom", "cohesive energy": "eV per atom"}, "notes": ["A measured enthalpy of formation is usually for about 298 K, and from the elements in their standard states. It includes zero-point motion and the heat that the compound and its elements take up from 0 K, which a calculated formation energy leaves out.", "The measured volume is a single paper's, mostly at room temperature, and other papers' can differ from it by 1 or 2%.", "The starting structure is a measured one from the Crystallography Open Database, with 6 atoms in the primitive cell.", "A method without structure_from relaxed the crystal itself. Its time sums all of its runs on this crystal, with any search of magnetic orders. A method with structure_from starts from that ground state, whose runs its time leaves out, and so does one with relaxed_again_from, which then relaxes the crystal by its own method. Runs on elements and free atoms, which many crystals share, are mostly left out too. Machines differ, so like runs' times can differ severalfold. K-points are counted before symmetry."], "measured": [{"quantity": "enthalpy of formation", "value": -2.64, "conditions": "at 298 K, taken here to be of the form with space group P4_2/mnm", "source": "quoted by Stevanović et al., Physical Review B, 2012"}, {"quantity": "cohesive energy", "value": 3.64, "conditions": "as an enthalpy, which we made from the first enthalpy of formation above and the elements' measured enthalpies of atomisation at 298 K", "source": "for the elements, Cox et al., CODATA Key Values for Thermodynamics, 1989", "remark": "Vibrations, and the free atoms' spin–orbit coupling, usually put such a value below the cohesive energy that is calculated without them, most of all with light or with heavy elements."}], "calculated": {"learned potentials": [{"method": "MACE-MPA-0 (a learned potential that was trained on PBE), at its own relaxed structure and not DFT's", "program": "UPET 0.3.1; MACE 0.3.16; ASE 3.30", "values": {"formation energy": -2.293}, "minus_measured": {"formation energy": 0.347}, "vCPU_hours": 0.41, "longest_run": "The learned potentials MACE-MPA-0, PET-MAD, PET-OMat and PET-OMATPES, relaxation in each (12 atoms): 1.8 min on 4 vCPUs (AMD EPYC)", "time_is_shared_with": ["PET-MAD", "PET-OMATPES", "PET-OMat"]}, {"method": "PET-MAD (a learned potential that was trained on r²SCAN), at its own relaxed structure and not DFT's", "program": "UPET 0.3.1; MACE 0.3.16; ASE 3.30", "values": {"formation energy": -2.613}, "minus_measured": {"formation energy": 0.027}, "vCPU_hours": 0.41, "longest_run": "The learned potentials MACE-MPA-0, PET-MAD, PET-OMat and PET-OMATPES, relaxation in each (12 atoms): 1.8 min on 4 vCPUs (AMD EPYC)", "time_is_shared_with": ["PET-OMATPES", "PET-OMat", "MACE-MPA-0"]}, {"method": "PET-OMat (a learned potential that was trained on PBE), at its own relaxed structure and not DFT's", "program": "UPET 0.3.1; MACE 0.3.16; ASE 3.30", "values": {"formation energy": -2.294}, "minus_measured": {"formation energy": 0.346}, "vCPU_hours": 0.41, "longest_run": "The learned potentials MACE-MPA-0, PET-MAD, PET-OMat and PET-OMATPES, relaxation in each (12 atoms): 1.8 min on 4 vCPUs (AMD EPYC)", "time_is_shared_with": ["PET-MAD", "PET-OMATPES", "MACE-MPA-0"]}, {"method": "PET-OMATPES (a learned potential that was trained on r²SCAN), at its own relaxed structure and not DFT's", "program": "UPET 0.3.1; MACE 0.3.16; ASE 3.30", "values": {"formation energy": -2.581}, "minus_measured": {"formation energy": 0.059}, "vCPU_hours": 0.41, "longest_run": "The learned potentials MACE-MPA-0, PET-MAD, PET-OMat and PET-OMATPES, relaxation in each (12 atoms): 1.8 min on 4 vCPUs (AMD EPYC)", "time_is_shared_with": ["PET-MAD", "PET-OMat", "MACE-MPA-0"]}], "the local density approximation": [{"method": "LDA", "program": "our DFT code", "notes": ["Its PAW files were made for PBE, and in tests two programs' LDA formation energies typically differed by 0.01 eV per atom, and by 0.02 in oxides."], "values": {"formation energy": -2.497}, "minus_measured": {"formation energy": 0.143}, "volume_above_measured_percent": -4.5, "vCPU_hours": 0.023, "longest_run": "Our DFT code, LDA relaxation (6 atoms, 128 k-points, 5 steps): 11 s on 4 vCPUs (Intel Xeon)"}], "GGAs": [{"method": "BLYP", "program": "our DFT code", "values": {"formation energy": -2.39}, "minus_measured": {"formation energy": 0.25}, "volume_above_measured_percent": 8.1, "vCPU_hours": 0.022, "longest_run": "Our DFT code, BLYP relaxation (6 atoms, 128 k-points, 9 steps): 9 s on 4 vCPUs (Intel Xeon)"}, {"method": "PBE", "program": "VASP 6.6.1", "values": {"formation energy": -2.292}, "minus_measured": {"formation energy": 0.348}, "volume_above_measured_percent": 5.7}, {"method": "PBE", "program": "our DFT code", "values": {"formation energy": -2.293}, "minus_measured": {"formation energy": 0.347}, "volume_above_measured_percent": 5.5, "vCPU_hours": 0.029, "longest_run": "Our DFT code, PBE relaxation (6 atoms, 128 k-points, 7 steps): 9 s on 4 vCPUs (Intel Xeon)"}, {"method": "PBEsol", "program": "our DFT code", "values": {"formation energy": -2.296}, "minus_measured": {"formation energy": 0.344}, "volume_above_measured_percent": 0.4, "vCPU_hours": 0.026, "longest_run": "Our DFT code, PBEsol single point (6 atoms, 128 k-points, spin-polarised): 10 s on 4 vCPUs (Intel Xeon)"}, {"method": "PBEsol", "program": "VASP 6.6.1", "values": {"formation energy": -2.295}, "minus_measured": {"formation energy": 0.345}, "volume_above_measured_percent": 0.6}, {"method": "revPBE", "program": "our DFT code", "values": {"formation energy": -2.193}, "minus_measured": {"formation energy": 0.447}, "volume_above_measured_percent": 9.5, "vCPU_hours": 0.021, "longest_run": "Our DFT code, revPBE relaxation (6 atoms, 128 k-points, 9 steps): 9 s on 4 vCPUs (Intel Xeon)"}, {"method": "RPBE", "program": "our DFT code", "values": {"formation energy": -2.208}, "minus_measured": {"formation energy": 0.432}, "volume_above_measured_percent": 10.9, "vCPU_hours": 0.024, "longest_run": "Our DFT code, RPBE relaxation (6 atoms, 128 k-points, 9 steps): 8 s on 4 vCPUs (Intel Xeon)"}], "GGAs with dispersion forces": [{"method": "BEEF-vdW", "program": "VASP 6.6.1", "values": {"formation energy": -2.413}, "minus_measured": {"formation energy": 0.227}, "volume_above_measured_percent": 7.6}, {"method": "optB86b-vdW", "program": "VASP 6.6.1", "values": {"formation energy": -2.409}, "minus_measured": {"formation energy": 0.231}, "volume_above_measured_percent": 2.2}, {"method": "optB88-vdW", "program": "VASP 6.6.1", "values": {"formation energy": -2.475}, "minus_measured": {"formation energy": 0.165}, "volume_above_measured_percent": 2.9}, {"method": "PBE+D3", "program": "our DFT code", "values": {"formation energy": -2.283}, "minus_measured": {"formation energy": 0.357}, "volume_above_measured_percent": 3.5, "vCPU_hours": 0.026, "longest_run": "Our DFT code, PBE+D3 relaxation (6 atoms, 128 k-points, 5 steps): 8 s on 4 vCPUs (Intel Xeon)"}, {"method": "rev-vdW-DF2", "program": "VASP 6.6.1", "values": {"formation energy": -2.395}, "minus_measured": {"formation energy": 0.245}, "volume_above_measured_percent": 2.7}, {"method": "revPBE+D3", "program": "our DFT code", "values": {"formation energy": -2.171}, "minus_measured": {"formation energy": 0.469}, "volume_above_measured_percent": 5.1, "vCPU_hours": 0.022, "longest_run": "Our DFT code, revPBE+D3 single point (6 atoms, 504 k-points): 8 s on 4 vCPUs (Intel Xeon)"}, {"method": "rVV10", "program": "VASP 6.6.1", "values": {"formation energy": -2.433}, "minus_measured": {"formation energy": 0.207}, "volume_above_measured_percent": 4.5}, {"method": "vdW-DF-cx", "program": "VASP 6.6.1", "values": {"formation energy": -2.339}, "minus_measured": {"formation energy": 0.301}, "volume_above_measured_percent": 1.5}, {"method": "vdW-DF2", "program": "VASP 6.6.1", "values": {"formation energy": -2.538}, "minus_measured": {"formation energy": 0.102}, "volume_above_measured_percent": 9.0}, {"method": "vdW-DF3-opt2", "program": "VASP 6.6.1", "values": {"formation energy": -2.421}, "minus_measured": {"formation energy": 0.219}, "volume_above_measured_percent": 1.9}, {"method": "BEEF-vdW, with its ensemble's spread", "program": "VASP 6.6.1", "relaxed_again_from": "r²SCAN", "uncertainty_of_the_calculation": {"formation energy": 0.24}, "values": {"formation energy": -2.413}, "minus_measured": {"formation energy": 0.227}}], "meta-GGAs": [{"method": "LAK", "program": "VASP 6.6.1", "values": {"formation energy": -2.774}, "minus_measured": {"formation energy": -0.134}, "volume_above_measured_percent": 1.5}, {"method": "MS2", "program": "VASP 6.6.1", "values": {"formation energy": -2.219}, "minus_measured": {"formation energy": 0.421}, "volume_above_measured_percent": -0.6}, {"method": "OFR2", "program": "VASP 6.6.1", "notes": ["In our tests this functional took one or more elements, which it isn't run on, to energies that seem too low by over 0.1 eV per atom. A compound could do the same."], "values": {"formation energy": -2.302}, "minus_measured": {"formation energy": 0.338}, "volume_above_measured_percent": -0.6}, {"method": "revTPSS", "program": "VASP 6.6.1", "notes": ["In our tests this functional took one or more elements, which it isn't run on, to energies that seem too low by over 0.1 eV per atom. A compound could do the same."], "values": {"formation energy": -2.214}, "minus_measured": {"formation energy": 0.426}, "volume_above_measured_percent": 2.5}, {"method": "r²SCAN", "program": "our DFT code", "values": {"formation energy": -2.591, "cohesive energy": 3.67}, "minus_measured": {"formation energy": 0.049, "cohesive energy": 0.03}, "volume_above_measured_percent": -0.2, "vCPU_hours": 0.032, "longest_run": "Our DFT code, r²SCAN single point (6 atoms, 512 k-points): 13 s on 4 vCPUs (Intel Xeon)"}, {"method": "r²SCAN", "program": "VASP 6.6.1", "values": {"formation energy": -2.593, "cohesive energy": 3.64}, "minus_measured": {"formation energy": 0.047, "cohesive energy": 0.0}, "volume_above_measured_percent": 0.1}, {"method": "r²SCAN", "program": "ABINIT 10.8.3", "notes": ["With this program's PAW files, the formation energies of some oxides, nitrides and fluorides lay 0.04 to 0.07 eV per atom from another program's in tests."], "values": {"formation energy": -2.585}, "minus_measured": {"formation energy": 0.055}, "volume_above_measured_percent": -0.1}, {"method": "r²SCAN+D3", "program": "our DFT code", "values": {"formation energy": -2.587}, "minus_measured": {"formation energy": 0.053}, "volume_above_measured_percent": -1.0, "vCPU_hours": 0.024, "longest_run": "Our DFT code, r²SCAN+D3 relaxation (6 atoms, 128 k-points, 6 steps): 7 s on 4 vCPUs (Intel Xeon)"}, {"method": "r²SCAN+D4", "program": "our DFT code", "values": {"formation energy": -2.608}, "minus_measured": {"formation energy": 0.032}, "volume_above_measured_percent": -0.9, "vCPU_hours": 0.037, "longest_run": "Our DFT code, r²SCAN+D4 single point with band energies (6 atoms, 128 k-points, bands at 108 k-points): 15 s on 4 vCPUs (Intel Xeon)"}, {"method": "r²SCAN+rVV10", "program": "our DFT code", "values": {"formation energy": -2.619, "cohesive energy": 3.77}, "minus_measured": {"formation energy": 0.021, "cohesive energy": 0.13}, "volume_above_measured_percent": -1.4, "vCPU_hours": 0.038, "longest_run": "Our DFT code, r²SCAN+rVV10 relaxation (6 atoms, 128 k-points, 7 steps): 12 s on 4 vCPUs (Intel Xeon)"}, {"method": "r²SCAN-L", "program": "VASP 6.6.1", "notes": ["In our tests this functional took one or more elements, which it isn't run on, to energies that seem too low by over 0.1 eV per atom. A compound could do the same."], "values": {"formation energy": -2.437}, "minus_measured": {"formation energy": 0.203}, "volume_above_measured_percent": 1.2}, {"method": "SCAN", "program": "VASP 6.6.1", "values": {"formation energy": -2.57}, "minus_measured": {"formation energy": 0.07}, "volume_above_measured_percent": -0.9}], "hybrid functionals": [{"method": "B3LYP", "program": "our DFT code", "values": {"formation energy": -2.595}, "minus_measured": {"formation energy": 0.045}, "volume_above_measured_percent": 3.8, "vCPU_hours": 0.35, "longest_run": "Our DFT code, B3LYP relaxation (6 atoms, 54 k-points, 6 steps): 57 s on 16 vCPUs (Intel Xeon)"}, {"method": "HSE06", "program": "our DFT code", "values": {"formation energy": -2.499}, "minus_measured": {"formation energy": 0.141}, "volume_above_measured_percent": 1.8, "vCPU_hours": 0.19, "longest_run": "Our DFT code, HSE06 relaxation (6 atoms, 54 k-points, 7 steps): 28 s on 16 vCPUs (Intel Xeon)"}, {"method": "HSE06", "program": "VASP 6.6.1", "values": {"formation energy": -2.485}, "minus_measured": {"formation energy": 0.155}, "volume_above_measured_percent": 2.2}, {"method": "HSE06+D3", "program": "our DFT code", "values": {"formation energy": -2.472}, "minus_measured": {"formation energy": 0.168}, "volume_above_measured_percent": -0.1, "vCPU_hours": 0.18, "longest_run": "Our DFT code, HSE06+D3 relaxation (6 atoms, 54 k-points, 4 steps): 19 s on 16 vCPUs (Intel Xeon)"}, {"method": "HSEsol", "program": "our DFT code", "values": {"formation energy": -2.512}, "minus_measured": {"formation energy": 0.128}, "volume_above_measured_percent": -2.0, "vCPU_hours": 0.14, "longest_run": "Our DFT code, HSEsol relaxation (6 atoms, 54 k-points, 4 steps): 14 s on 16 vCPUs (Intel Xeon)"}, {"method": "PBE0", "program": "our DFT code", "values": {"formation energy": -2.506}, "minus_measured": {"formation energy": 0.134}, "volume_above_measured_percent": 1.6, "vCPU_hours": 0.19, "longest_run": "Our DFT code, PBE0 relaxation (6 atoms, 54 k-points, 7 steps): 27 s on 16 vCPUs (Intel Xeon)"}, {"method": "r²SCAN0", "program": "our DFT code", "values": {"formation energy": -2.735}, "minus_measured": {"formation energy": -0.095}, "volume_above_measured_percent": -1.9, "vCPU_hours": 0.16, "longest_run": "Our DFT code, r²SCAN0 relaxation (6 atoms, 54 k-points, 4 steps): 16 s on 16 vCPUs (Intel Xeon)"}, {"method": "r²SCANh", "program": "our DFT code", "values": {"formation energy": -2.65}, "minus_measured": {"formation energy": -0.01}, "volume_above_measured_percent": -0.9, "vCPU_hours": 0.14, "longest_run": "Our DFT code, r²SCANh relaxation (6 atoms, 54 k-points, 4 steps): 14 s on 16 vCPUs (Intel Xeon)"}], "the RPA": [{"method": "RPA", "program": "VASP 6.6.1", "structure_from": "r²SCAN", "uncertainty_of_the_calculation": {"formation energy": 0.03, "cohesive energy": 0.06}, "notes": ["The RPA's orbitals, r²SCAN's and not PBEsol's, were chosen here partly because they matched measured energies and volumes slightly better, in tests that may have included this crystal."], "values": {"formation energy": -2.57, "cohesive energy": 3.42}, "minus_measured": {"formation energy": 0.07, "cohesive energy": -0.22}}], "quantum Monte Carlo and coupled clusters": [{"method": "AFQMC", "program": "Our DFT code; VASP 6.6.1", "structure_from": "r²SCAN", "uncertainty_of_the_calculation": {"cohesive energy": 0.11}, "notes": ["Our DFT code calculated the energy by auxiliary-field quantum Monte Carlo (AFQMC) for the structure that r²SCAN relaxed, in a supercell of 12 atoms at one k-point, with a basis made from PBEsol's orbitals. VASP carried it to the infinite crystal by the random-phase approximation (RPA) on Hartree–Fock orbitals."], "values": {"cohesive energy": 3.65}, "minus_measured": {"cohesive energy": 0.01}}]}, "without_a_value": [{"methods": ["AM05 in VASP"], "why": "It ran, and gave no value of this that we count. Its report says: Elemental F couldn't be calculated in AM05, so there is no formation energy."}, {"methods": ["diffusion Monte Carlo on cohesion, on r²SCAN in our DFT code, using Quantum ESPRESSO 7.5 only for DFT steps"], "why": "It gave no result. The calculation failed on ZnF₂ in P4_2/mnm. In one of its supercells the walk, or the fit of its trial wavefunction, was unstable."}]}